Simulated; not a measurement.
{"formula": "ZrSiO4", "space_group": "I4_1/amd", "property": "formation and cohesive energy", "units": {"formation energy": "eV per atom", "cohesive energy": "eV per atom"}, "notes": ["A measured enthalpy of formation is usually for about 298 K, and from the elements in their standard states. It includes zero-point motion and the heat that the compound and its elements take up from 0 K, which a calculated formation energy leaves out.", "The measured volume is a single paper's, mostly at room temperature, and other papers' can differ from it by 1 or 2%.", "The starting structure is a measured one from the Crystallography Open Database, with 12 atoms in the primitive cell.", "A method without structure_from relaxed the crystal itself. Its time sums all of its runs on this crystal, with any search of magnetic orders. A method with structure_from starts from that ground state, whose runs its time leaves out, and so does one with relaxed_again_from, which then relaxes the crystal by its own method. Runs on elements and free atoms, which many crystals share, are mostly left out too. Machines differ, so like runs' times can differ severalfold. K-points are counted before symmetry."], "measured": [{"quantity": "enthalpy of formation", "value": -3.514, "conditions": "taken here to be of the form with space group I4_1/amd", "source": "quoted by Shin and Liu, arXiv:0708.4356, 2007"}, {"quantity": "cohesive energy", "value": 7.05, "conditions": "as an enthalpy, which we made from the first enthalpy of formation above and the elements' measured enthalpies of atomisation at 298 K", "source": "for the elements, McBride et al., NASA Glenn Coefficients for Calculating Thermodynamic Properties of Individual Species, 2002; Cox et al., CODATA Key Values for Thermodynamics, 1989", "remark": "Vibrations, and the free atoms' spin–orbit coupling, usually put such a value below the cohesive energy that is calculated without them, most of all with light or with heavy elements."}], "calculated": {"the local density approximation": [{"method": "LDA", "program": "our DFT code", "notes": ["Its PAW files were made for PBE, and in tests two programs' LDA formation energies typically differed by 0.01 eV per atom, and by 0.02 in oxides."], "values": {"formation energy": -3.525}, "minus_measured": {"formation energy": -0.011}, "volume_above_measured_percent": -2.0, "vCPU_hours": 0.03, "longest_run": "Our DFT code, LDA single point (12 atoms, 72 k-points, spin-polarised): 8 s on 4 vCPUs (Intel Xeon)"}], "GGAs": [{"method": "BLYP", "program": "our DFT code", "values": {"formation energy": -3.218}, "minus_measured": {"formation energy": 0.296}, "volume_above_measured_percent": 5.3, "vCPU_hours": 0.063, "longest_run": "Our DFT code, BLYP relaxation (12 atoms, 4×4×4 k-mesh, 9 steps): 41 s on 4 vCPUs (Intel Xeon)"}, {"method": "PBE", "program": "VASP 6.6.1", "values": {"formation energy": -3.116}, "minus_measured": {"formation energy": 0.398}, "volume_above_measured_percent": 3.1}, {"method": "PBE", "program": "our DFT code", "values": {"formation energy": -3.115}, "minus_measured": {"formation energy": 0.399}, "volume_above_measured_percent": 3.0, "vCPU_hours": 0.029, "longest_run": "Our DFT code, PBE relaxation (12 atoms, 4×4×4 k-mesh, 8 steps): 7 s on 4 vCPUs (AMD EPYC)"}, {"method": "PBEsol", "program": "our DFT code", "values": {"formation energy": -3.223}, "minus_measured": {"formation energy": 0.291}, "volume_above_measured_percent": 0.4, "vCPU_hours": 0.026, "longest_run": "Our DFT code, PBEsol relaxation (12 atoms, 4×4×4 k-mesh, 6 steps): 7 s on 4 vCPUs (Intel Xeon)"}, {"method": "PBEsol", "program": "VASP 6.6.1", "values": {"formation energy": -3.226}, "minus_measured": {"formation energy": 0.288}, "volume_above_measured_percent": 0.5}, {"method": "revPBE", "program": "our DFT code", "values": {"formation energy": -2.941}, "minus_measured": {"formation energy": 0.573}, "volume_above_measured_percent": 4.6, "vCPU_hours": 0.031, "longest_run": "Our DFT code, revPBE relaxation (12 atoms, 4×4×4 k-mesh, 8 steps): 11 s on 4 vCPUs (Intel Xeon)"}, {"method": "RPBE", "program": "our DFT code", "values": {"formation energy": -2.925}, "minus_measured": {"formation energy": 0.589}, "volume_above_measured_percent": 5.2, "vCPU_hours": 0.037, "longest_run": "Our DFT code, RPBE relaxation (12 atoms, 4×4×4 k-mesh, 8 steps): 11 s on 4 vCPUs (Intel Xeon)"}], "GGAs with dispersion forces": [{"method": "BEEF-vdW", "program": "VASP 6.6.1", "values": {"formation energy": -3.133}, "minus_measured": {"formation energy": 0.381}, "volume_above_measured_percent": 3.4}, {"method": "optB86b-vdW", "program": "VASP 6.6.1", "values": {"formation energy": -3.311}, "minus_measured": {"formation energy": 0.203}, "volume_above_measured_percent": 1.6}, {"method": "optB88-vdW", "program": "VASP 6.6.1", "values": {"formation energy": -3.386}, "minus_measured": {"formation energy": 0.128}, "volume_above_measured_percent": 2.2}, {"method": "PBE+D3", "program": "our DFT code", "values": {"formation energy": -3.186}, "minus_measured": {"formation energy": 0.328}, "volume_above_measured_percent": 1.4, "vCPU_hours": 0.027, "longest_run": "Our DFT code, PBE+D3 relaxation (12 atoms, 4×4×4 k-mesh, 6 steps): 6 s on 4 vCPUs (AMD EPYC)"}, {"method": "rev-vdW-DF2", "program": "VASP 6.6.1", "values": {"formation energy": -3.301}, "minus_measured": {"formation energy": 0.213}, "volume_above_measured_percent": 1.7}, {"method": "revPBE+D3", "program": "our DFT code", "values": {"formation energy": -3.087}, "minus_measured": {"formation energy": 0.427}, "volume_above_measured_percent": 1.3, "vCPU_hours": 0.029, "longest_run": "Our DFT code, revPBE+D3 relaxation (12 atoms, 4×4×4 k-mesh, 6 steps): 7 s on 4 vCPUs (Intel Xeon)"}, {"method": "rVV10", "program": "VASP 6.6.1", "values": {"formation energy": -3.304}, "minus_measured": {"formation energy": 0.21}, "volume_above_measured_percent": 3.8}, {"method": "vdW-DF-cx", "program": "VASP 6.6.1", "values": {"formation energy": -3.259}, "minus_measured": {"formation energy": 0.255}, "volume_above_measured_percent": 1.0}, {"method": "vdW-DF2", "program": "VASP 6.6.1", "values": {"formation energy": -3.386}, "minus_measured": {"formation energy": 0.128}, "volume_above_measured_percent": 6.5}, {"method": "vdW-DF3-opt2", "program": "VASP 6.6.1", "values": {"formation energy": -3.34}, "minus_measured": {"formation energy": 0.174}, "volume_above_measured_percent": 1.4}], "meta-GGAs": [{"method": "LAK", "program": "VASP 6.6.1", "values": {"formation energy": -3.431}, "minus_measured": {"formation energy": 0.083}, "volume_above_measured_percent": 2.3}, {"method": "MS2", "program": "VASP 6.6.1", "values": {"formation energy": -3.233}, "minus_measured": {"formation energy": 0.281}, "volume_above_measured_percent": 0.6}, {"method": "revTPSS", "program": "VASP 6.6.1", "notes": ["In our tests this functional took one or more elements, which it isn't run on, to energies that seem too low by over 0.1 eV per atom. A compound could do the same."], "values": {"formation energy": -3.191}, "minus_measured": {"formation energy": 0.323}, "volume_above_measured_percent": 1.8}, {"method": "r²SCAN", "program": "our DFT code", "values": {"formation energy": -3.422, "cohesive energy": 7.04}, "minus_measured": {"formation energy": 0.092, "cohesive energy": -0.01}, "volume_above_measured_percent": 0.8, "vCPU_hours": 0.039, "longest_run": "Our DFT code, r²SCAN single point (12 atoms, 4×4×4 k-mesh, spin-polarised): 7 s on 4 vCPUs (AMD EPYC)", "notes_on_the_results": {"notes": ["Its formation energy is from ω-Zr (space group P6/mmm, lower in r²SCAN than its usual form), Si (space group Fd-3m) and O₂ molecules."]}}, {"method": "r²SCAN", "program": "VASP 6.6.1", "values": {"formation energy": -3.426, "cohesive energy": 7.02}, "minus_measured": {"formation energy": 0.088, "cohesive energy": -0.03}, "volume_above_measured_percent": 0.8, "notes_on_the_results": {"notes": ["Its formation energy is from ω-Zr (space group P6/mmm, lower in r²SCAN than its usual form), Si (space group Fd-3m) and O₂ molecules."]}}, {"method": "r²SCAN", "program": "ABINIT 10.8.3", "notes": ["With this program's PAW files, the formation energies of some oxides, nitrides and fluorides lay 0.04 to 0.07 eV per atom from another program's in tests."], "values": {"formation energy": -3.444}, "minus_measured": {"formation energy": 0.07}, "volume_above_measured_percent": 0.4, "notes_on_the_results": {"notes": ["Its formation energy is from ω-Zr (space group P6/mmm, lower in r²SCAN than its usual form), Si (space group Fd-3m) and O₂ molecules."]}}, {"method": "r²SCAN+D3", "program": "our DFT code", "values": {"formation energy": -3.457}, "minus_measured": {"formation energy": 0.057}, "volume_above_measured_percent": 0.1, "vCPU_hours": 0.047, "longest_run": "Our DFT code, r²SCAN+D3 relaxation (12 atoms, 4×4×4 k-mesh, 5 steps): 13 s on 4 vCPUs (Intel Xeon)"}, {"method": "r²SCAN+D4", "program": "our DFT code", "values": {"formation energy": -3.472}, "minus_measured": {"formation energy": 0.042}, "volume_above_measured_percent": 0.2, "vCPU_hours": 0.044, "longest_run": "Our DFT code, r²SCAN+D4 relaxation (12 atoms, 4×4×4 k-mesh, 5 steps): 14 s on 4 vCPUs (Intel Xeon)"}, {"method": "r²SCAN+rVV10", "program": "our DFT code", "values": {"formation energy": -3.479, "cohesive energy": 7.18}, "minus_measured": {"formation energy": 0.035, "cohesive energy": 0.13}, "volume_above_measured_percent": 0.2, "vCPU_hours": 0.062, "longest_run": "Our DFT code, r²SCAN+rVV10 relaxation (12 atoms, 4×4×4 k-mesh, 7 steps): 23 s on 4 vCPUs (Intel Xeon)", "notes_on_the_results": {"notes": ["Its formation energy is from ω-Zr (space group P6/mmm, lower in r²SCAN+rVV10 than its usual form), Si (space group Fd-3m) and O₂ molecules."]}}, {"method": "SCAN", "program": "VASP 6.6.1", "values": {"formation energy": -3.458}, "minus_measured": {"formation energy": 0.056}, "volume_above_measured_percent": 0.4}], "hybrid functionals": [{"method": "B3LYP", "program": "our DFT code", "values": {"formation energy": -3.41}, "minus_measured": {"formation energy": 0.104}, "volume_above_measured_percent": 2.2, "vCPU_hours": 0.55, "longest_run": "Our DFT code, B3LYP relaxation (12 atoms, 3×3×3 k-mesh, 5 steps): 79 s on 16 vCPUs (Intel Xeon)"}, {"method": "HSE06", "program": "our DFT code", "values": {"formation energy": -3.286}, "minus_measured": {"formation energy": 0.228}, "volume_above_measured_percent": 0.2, "vCPU_hours": 1.2, "longest_run": "Our DFT code, HSE06 single point with band energies (12 atoms, 45 k-points, bands at 3 k-points): 4.0 min on 16 vCPUs (Intel Xeon)"}, {"method": "HSE06", "program": "VASP 6.6.1", "values": {"formation energy": -3.289}, "minus_measured": {"formation energy": 0.225}, "volume_above_measured_percent": 0.2}, {"method": "HSE06+D3", "program": "our DFT code", "values": {"formation energy": -3.339}, "minus_measured": {"formation energy": 0.175}, "volume_above_measured_percent": -1.5, "vCPU_hours": 0.43, "longest_run": "Our DFT code, HSE06 single point with band energies (12 atoms, 45 k-points, bands at 3 k-points): 61 s on 16 vCPUs (Intel Xeon)"}, {"method": "HSEsol", "program": "our DFT code", "values": {"formation energy": -3.385}, "minus_measured": {"formation energy": 0.129}, "volume_above_measured_percent": -1.6, "vCPU_hours": 0.83, "longest_run": "Our DFT code, HSEsol relaxation (12 atoms, 3×3×3 k-mesh, 5 steps): 2.3 min on 16 vCPUs (Intel Xeon)"}, {"method": "PBE0", "program": "our DFT code", "values": {"formation energy": -3.299}, "minus_measured": {"formation energy": 0.215}, "volume_above_measured_percent": 0.1, "vCPU_hours": 0.7, "longest_run": "Our DFT code, PBE0 relaxation (12 atoms, 3×3×3 k-mesh, 5 steps): 83 s on 16 vCPUs (Intel Xeon)"}, {"method": "r²SCAN0", "program": "our DFT code", "values": {"formation energy": -3.508}, "minus_measured": {"formation energy": 0.006}, "volume_above_measured_percent": -0.9, "vCPU_hours": 0.28, "longest_run": "Our DFT code, r²SCAN0 relaxation (12 atoms, 3×3×3 k-mesh, 6 steps): 31 s on 16 vCPUs (Intel Xeon)"}, {"method": "r²SCANh", "program": "our DFT code", "values": {"formation energy": -3.457}, "minus_measured": {"formation energy": 0.057}, "volume_above_measured_percent": 0.1, "vCPU_hours": 0.63, "longest_run": "Our DFT code, r²SCANh single point with band energies (12 atoms, 45 k-points, bands at 3 k-points): 75 s on 16 vCPUs (Intel Xeon)"}]}, "without_a_value": [{"methods": ["AM05 in VASP"], "why": "It gave no result. The electrons did not reach self-consistency."}, {"methods": ["r²SCAN-L in VASP"], "why": "Our set-up doesn't run it."}, {"methods": ["OFR2 in VASP"], "why": "Our set-up doesn't run it."}]}